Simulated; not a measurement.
{"formula": "DyFeO3", "space_group": "Pnma", "property": "magnetic order and moments", "units": {}, "notes": ["A real order can be non-collinear, or repeat over a longer distance than any of the few arrangements that are calculated.", "A calculated order is given here only by its sort, so an antiferromagnetic one may have another pattern than the measured one.", "The measured volume is a single paper's, mostly at room temperature, and other papers' can differ from it by 1 or 2%.", "The starting structure is a measured one from the Crystallography Open Database, with 20 atoms in the primitive cell.", "Our PAW files hold the 4f electrons of Dy in the core, as those of a trivalent ion, so its 4f moments and levels are left out unless a method treats that shell by name.", "The ground states with a U are in r²SCAN+U (U = 2.5 eV on Fe) and PBE+U (U = 3.5 eV on Fe).", "Each ground state has the lowest of a few collinear magnetic orders, which needn't be the real crystal's.", "A method without structure_from relaxed the crystal itself. Its time sums all of its runs on this crystal, with any search of magnetic orders. A method with structure_from starts from that ground state, whose runs its time leaves out, and so does one with relaxed_again_from, which then relaxes the crystal by its own method. Runs on elements and free atoms, which many crystals share, are mostly left out too. Machines differ, so like runs' times can differ severalfold. K-points are counted before symmetry."], "measured": [{"quantity": "magnetic order of Dy", "value": "antiferromagnetic", "conditions": "of the Dy moments, in a non-collinear pattern, at 1.5 K, by neutron diffraction, on a single crystal", "source": "Wang et al., arXiv:1603.07878, 2016", "remark": "The calculation holds the 4f electrons of Dy in the core, and so leaves out their moments."}, {"quantity": "magnetic order of Fe", "value": "antiferromagnetic", "conditions": "of the Fe moments, in a mainly G-type pattern, at 10 K, by neutron diffraction, on a single crystal", "source": "Wang et al., arXiv:1603.07878, 2016"}], "calculated": {"the local density approximation": [{"method": "LDA, among collinear orders", "program": "dft", "notes": ["The ground state's runs didn't search the filling of the open d or f shell, so a state of lower energy, perhaps with a gap, may have been missed."], "values": {"magnetic order of Dy": "ferromagnetic", "magnetic order of Fe": "ferromagnetic"}, "volume_above_measured_percent": -13.6, "vCPU_hours": 15, "longest_run": "LDA single point (80 atoms, 128 k-points, spin-polarised): 14 min on 16 vCPUs (Intel Xeon)"}], "GGAs": [{"method": "BLYP, among collinear orders", "program": "dft", "values": {"magnetic order of Dy": "antiferromagnetic", "magnetic order of Fe": "antiferromagnetic"}, "volume_above_measured_percent": 4.3, "vCPU_hours": 12, "longest_run": "BLYP relaxation (40 atoms, 80 k-points, spin-polarised, 12 steps): 18 min on 16 vCPUs (Intel Xeon)"}, {"method": "PBE, among collinear orders", "program": "dft", "values": {"magnetic order of Dy": "antiferromagnetic", "magnetic order of Fe": "antiferromagnetic"}, "volume_above_measured_percent": 0.9, "vCPU_hours": 6.1, "longest_run": "PBE single point (40 atoms, 48 k-points, spin-polarised, light settings): 5.0 min on 16 vCPUs (Intel Xeon)"}, {"method": "PBEsol, among collinear orders", "program": "dft", "values": {"magnetic order of Dy": "antiferromagnetic", "magnetic order of Fe": "antiferromagnetic"}, "volume_above_measured_percent": -3.4, "vCPU_hours": 30, "longest_run": "PBEsol relaxation (80 atoms, 48 k-points, spin-polarised, 10 steps): 28 min on 16 vCPUs (Intel Xeon)"}, {"method": "revPBE, among collinear orders", "program": "dft", "values": {"magnetic order of Dy": "antiferromagnetic", "magnetic order of Fe": "antiferromagnetic"}, "volume_above_measured_percent": 3.1, "vCPU_hours": 6.7, "longest_run": "revPBE relaxation (20 atoms, 180 k-points, spin-polarised, 12 steps): 3.4 min on 16 vCPUs (Intel Xeon)"}, {"method": "RPBE, among collinear orders", "program": "dft", "values": {"magnetic order of Dy": "antiferromagnetic", "magnetic order of Fe": "antiferromagnetic"}, "volume_above_measured_percent": 4.0, "vCPU_hours": 6.4, "longest_run": "RPBE relaxation (20 atoms, 180 k-points, spin-polarised, 17 steps): 4.8 min on 16 vCPUs (Intel Xeon)"}], "GGAs with dispersion forces": [{"method": "PBE+D3, among collinear orders", "program": "dft", "values": {"magnetic order of Dy": "antiferromagnetic", "magnetic order of Fe": "antiferromagnetic"}, "volume_above_measured_percent": -1.1, "vCPU_hours": 6.4, "longest_run": "PBE+D3 relaxation (20 atoms, 200 k-points, spin-polarised, 11 steps): 5.1 min on 16 vCPUs (AMD EPYC)"}, {"method": "revPBE+D3, among collinear orders", "program": "dft", "values": {"magnetic order of Dy": "antiferromagnetic", "magnetic order of Fe": "antiferromagnetic"}, "volume_above_measured_percent": -0.6, "vCPU_hours": 13, "longest_run": "revPBE+D3 relaxation (40 atoms, 100 k-points, spin-polarised, 13 steps): 22 min on 16 vCPUs (Intel Xeon)"}], "meta-GGAs": [{"method": "r²SCAN+D3, among collinear orders", "program": "dft", "values": {"magnetic order of Dy": "antiferromagnetic", "magnetic order of Fe": "antiferromagnetic"}, "volume_above_measured_percent": -2.1, "vCPU_hours": 2.2, "longest_run": "r²SCAN+D3 single point (40 atoms, 32 k-points, spin-polarised, light settings): 40 s on 16 vCPUs (Intel Xeon)"}, {"method": "r²SCAN+D4, among collinear orders", "program": "dft", "values": {"magnetic order of Dy": "antiferromagnetic", "magnetic order of Fe": "antiferromagnetic"}, "volume_above_measured_percent": -1.9, "vCPU_hours": 2.4, "longest_run": "r²SCAN+D4 single point (40 atoms, 32 k-points, spin-polarised, light settings): 62 s on 16 vCPUs (Intel Xeon)"}, {"method": "r²SCAN+rVV10, among collinear orders", "program": "dft", "values": {"magnetic order of Dy": "antiferromagnetic", "magnetic order of Fe": "antiferromagnetic"}, "volume_above_measured_percent": -2.2, "vCPU_hours": 2.0, "longest_run": "r²SCAN+rVV10 single point (40 atoms, 36 k-points, spin-polarised, light settings): 36 s on 16 vCPUs (Intel Xeon)"}, {"method": "r²SCAN, among collinear orders", "program": "dft", "values": {"magnetic order of Dy": "antiferromagnetic", "magnetic order of Fe": "antiferromagnetic"}, "volume_above_measured_percent": -1.3, "vCPU_hours": 2.4, "longest_run": "r²SCAN single point (40 atoms, 32 k-points, spin-polarised, light settings): 46 s on 16 vCPUs (Intel Xeon)"}], "functionals with a Hubbard U": [{"method": "PBE+U, among collinear orders", "program": "dft", "values": {"magnetic order of Dy": "antiferromagnetic", "magnetic order of Fe": "antiferromagnetic"}, "volume_above_measured_percent": 2.3, "vCPU_hours": 2.6, "longest_run": "PBE+U relaxation (20 atoms, 36 k-points, spin-polarised, 13 steps): 9.8 min on 4 vCPUs (Intel Xeon)"}, {"method": "r²SCAN+U, among collinear orders", "program": "dft", "values": {"magnetic order of Dy": "antiferromagnetic", "magnetic order of Fe": "antiferromagnetic"}, "volume_above_measured_percent": -0.6, "vCPU_hours": 1.7, "longest_run": "r²SCAN+U single point (40 atoms, 18 k-points, spin-polarised, light settings): 60 s on 4 vCPUs (Intel Xeon)"}], "hybrid functionals": [{"method": "B3LYP, among a few collinear orders from r²SCAN's search", "program": "dft", "values": {"magnetic order of Dy": "antiferromagnetic", "magnetic order of Fe": "antiferromagnetic"}, "volume_above_measured_percent": 1.7, "vCPU_hours": 11, "longest_run": "B3LYP relaxation (20 atoms, 24 k-points, spin-polarised, 7 steps): 9.6 min on 16 vCPUs (AMD EPYC)"}, {"method": "HSE06+D3, among a few collinear orders from r²SCAN's search", "program": "dft", "values": {"magnetic order of Dy": "antiferromagnetic", "magnetic order of Fe": "antiferromagnetic"}, "volume_above_measured_percent": -3.2, "vCPU_hours": 10, "longest_run": "HSE06+D3 relaxation (20 atoms, 24 k-points, spin-polarised, 6 steps): 9.6 min on 16 vCPUs (Intel Xeon)"}, {"method": "HSE06, among a few collinear orders from r²SCAN's search", "program": "dft", "values": {"magnetic order of Dy": "antiferromagnetic", "magnetic order of Fe": "antiferromagnetic"}, "volume_above_measured_percent": -1.2, "vCPU_hours": 11, "longest_run": "HSE06 relaxation (20 atoms, 24 k-points, spin-polarised, 5 steps): 12 min on 16 vCPUs (Intel Xeon)"}, {"method": "HSEsol, among a few collinear orders from r²SCAN's search", "program": "dft", "values": {"magnetic order of Dy": "antiferromagnetic", "magnetic order of Fe": "antiferromagnetic"}, "volume_above_measured_percent": -3.6, "vCPU_hours": 9.7, "longest_run": "HSEsol relaxation (20 atoms, 24 k-points, spin-polarised, 5 steps): 8.6 min on 16 vCPUs (AMD EPYC)"}, {"method": "PBE0, among a few collinear orders from r²SCAN's search", "program": "dft", "values": {"magnetic order of Dy": "antiferromagnetic", "magnetic order of Fe": "antiferromagnetic"}, "volume_above_measured_percent": -1.2, "vCPU_hours": 11, "longest_run": "PBE0 relaxation (20 atoms, 24 k-points, spin-polarised, 5 steps): 9.0 min on 16 vCPUs (AMD EPYC)"}, {"method": "r²SCAN0, among a few collinear orders from r²SCAN's search", "program": "dft", "values": {"magnetic order of Dy": "antiferromagnetic", "magnetic order of Fe": "antiferromagnetic"}, "volume_above_measured_percent": -2.4, "vCPU_hours": 11, "longest_run": "r²SCAN0 relaxation (20 atoms, 24 k-points, spin-polarised, 5 steps): 12 min on 16 vCPUs (Intel Xeon)"}, {"method": "r²SCANh, among a few collinear orders from r²SCAN's search", "program": "dft", "values": {"magnetic order of Dy": "antiferromagnetic", "magnetic order of Fe": "antiferromagnetic"}, "volume_above_measured_percent": -1.7, "vCPU_hours": 8.6, "longest_run": "r²SCANh relaxation (20 atoms, 24 k-points, spin-polarised, 4 steps): 5.3 min on 16 vCPUs (AMD EPYC)"}]}}